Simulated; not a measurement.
{"formula": "LuNi", "space_group": "Pnma", "property": "formation and cohesive energy", "units": {"formation energy": "eV per atom", "cohesive energy": "eV per atom"}, "notes": ["A measured enthalpy of formation is usually for about 298 K, and from the elements in their standard states. It includes zero-point motion and the heat that the compound and its elements take up from 0 K, which a calculated formation energy leaves out.", "The starting structure is a calculated one from the Materials Project, with 8 atoms in the primitive cell.", "A method without structure_from relaxed the crystal itself. Its time sums all of its runs on this crystal, with any search of magnetic orders. A method with structure_from starts from that ground state, whose runs its time leaves out, and so does one with relaxed_again_from, which then relaxes the crystal by its own method. Runs on elements and free atoms, which many crystals share, are mostly left out too. Machines differ, so like runs' times can differ severalfold. K-points are counted before symmetry."], "notes_on_several_methods": [{"methods": ["B3LYP", "HSE06", "HSE06+D3", "HSEsol", "PBE0", "r²SCAN0", "r²SCANh"], "note": "Elemental Ni's magnetic order and energy are in doubt, since its d orbitals have several states. In our tests in HSE06, a ferromagnet of lower symmetry lay 0.05 eV per atom below the cubic one that was compared."}], "measured": [{"quantity": "enthalpy of formation", "value": -0.49, "conditions": "give or take 0.023, by high-temperature direct synthesis calorimetry, taken here to be of the form with space group Pnma", "source": "Guo and Kleppa, Journal of Alloys and Compounds, 1998"}, {"quantity": "cohesive energy", "value": 4.93, "conditions": "as an enthalpy, which we made from the first enthalpy of formation above and the elements' measured enthalpies of atomisation at 298 K", "source": "for the elements, Li, A Compendium of Geochemistry, 2000, Table I-2, mostly from the NBS tables of 1982; McBride et al., NASA Glenn Coefficients for Calculating Thermodynamic Properties of Individual Species, 2002", "remark": "Vibrations, and the free atoms' spin–orbit coupling, usually put such a value below the cohesive energy that is calculated without them, most of all with light or with heavy elements."}], "calculated": {"learned potentials": [{"method": "MACE-MPA-0 (a learned potential that was trained on PBE), at its own relaxed structure and not DFT's", "program": "UPET 0.3.1; MACE 0.3.16; ASE 3.30", "values": {"formation energy": -0.527}, "minus_measured": {"formation energy": -0.037}, "vCPU_hours": 0.5, "longest_run": "The learned potentials MACE-MPA-0, PET-MAD, PET-OMat and PET-OMATPES, relaxation in each (36 atoms): 44 s on 4 vCPUs (Intel Xeon)", "time_is_shared_with": ["PET-OMATPES", "PET-OMat"]}, {"method": "PET-OMat (a learned potential that was trained on PBE), at its own relaxed structure and not DFT's", "program": "UPET 0.3.1; MACE 0.3.16; ASE 3.30", "values": {"formation energy": -0.518}, "minus_measured": {"formation energy": -0.028}, "vCPU_hours": 0.5, "longest_run": "The learned potentials MACE-MPA-0, PET-MAD, PET-OMat and PET-OMATPES, relaxation in each (36 atoms): 44 s on 4 vCPUs (Intel Xeon)", "time_is_shared_with": ["PET-OMATPES", "MACE-MPA-0"]}, {"method": "PET-OMATPES (a learned potential that was trained on r²SCAN), at its own relaxed structure and not DFT's", "program": "UPET 0.3.1; MACE 0.3.16; ASE 3.30", "values": {"formation energy": -0.489}, "minus_measured": {"formation energy": 0.001}, "vCPU_hours": 0.5, "longest_run": "The learned potentials MACE-MPA-0, PET-MAD, PET-OMat and PET-OMATPES, relaxation in each (36 atoms): 44 s on 4 vCPUs (Intel Xeon)", "time_is_shared_with": ["PET-OMat", "MACE-MPA-0"]}], "the local density approximation": [{"method": "LDA", "program": "our DFT code", "notes": ["Its PAW files were made for PBE, and in tests two programs' LDA formation energies typically differed by 0.01 eV per atom, and by 0.02 in oxides."], "values": {"formation energy": -0.504}, "minus_measured": {"formation energy": -0.014}, "vCPU_hours": 0.37, "longest_run": "Our DFT code, LDA single point (8 atoms, 240 k-points, spin-polarised, light settings): 36 s on 4 vCPUs (Intel Xeon)"}], "GGAs": [{"method": "AM05", "program": "VASP 6.6.1", "values": {"formation energy": -0.45}, "minus_measured": {"formation energy": 0.04}}, {"method": "BLYP", "program": "our DFT code", "values": {"formation energy": -0.599}, "minus_measured": {"formation energy": -0.109}, "vCPU_hours": 0.3, "longest_run": "Our DFT code, BLYP single point with band energies (8 atoms, 280 k-points, bands at 250 k-points): 30 s on 4 vCPUs (AMD EPYC)"}, {"method": "PBE", "program": "VASP 6.6.1", "values": {"formation energy": -0.488}, "minus_measured": {"formation energy": 0.002}}, {"method": "PBE", "program": "our DFT code", "values": {"formation energy": -0.49}, "minus_measured": {"formation energy": 0.0}, "vCPU_hours": 0.41, "longest_run": "Our DFT code, PBE single point (8 atoms, 576 k-points): 48 s on 4 vCPUs (Intel Xeon)"}, {"method": "PBEsol", "program": "our DFT code", "values": {"formation energy": -0.478}, "minus_measured": {"formation energy": 0.012}, "vCPU_hours": 0.49, "longest_run": "Our DFT code, PBEsol single point (8 atoms, 224 k-points, spin-polarised, light settings): 59 s on 4 vCPUs (Intel Xeon)"}, {"method": "PBEsol", "program": "VASP 6.6.1", "values": {"formation energy": -0.477}, "minus_measured": {"formation energy": 0.013}}, {"method": "revPBE", "program": "our DFT code", "values": {"formation energy": -0.484}, "minus_measured": {"formation energy": 0.006}, "vCPU_hours": 0.38, "longest_run": "Our DFT code, revPBE single point (8 atoms, 210 k-points, spin-polarised, light settings): 28 s on 4 vCPUs (AMD EPYC)"}, {"method": "RPBE", "program": "our DFT code", "values": {"formation energy": -0.481}, "minus_measured": {"formation energy": 0.009}, "vCPU_hours": 0.53, "longest_run": "Our DFT code, RPBE single point (8 atoms, 210 k-points, spin-polarised, light settings): 61 s on 4 vCPUs (Intel Xeon)"}], "GGAs with dispersion forces": [{"method": "BEEF-vdW", "program": "VASP 6.6.1", "values": {"formation energy": -0.501}, "minus_measured": {"formation energy": -0.011}}, {"method": "optB86b-vdW", "program": "VASP 6.6.1", "values": {"formation energy": -0.515}, "minus_measured": {"formation energy": -0.025}}, {"method": "optB88-vdW", "program": "VASP 6.6.1", "values": {"formation energy": -0.56}, "minus_measured": {"formation energy": -0.07}}, {"method": "PBE+D3", "program": "our DFT code", "values": {"formation energy": -0.477}, "minus_measured": {"formation energy": 0.013}, "vCPU_hours": 0.31, "longest_run": "Our DFT code, PBE+D3 single point with band energies (8 atoms, 320 k-points, bands at 270 k-points): 21 s on 4 vCPUs (AMD EPYC)"}, {"method": "rev-vdW-DF2", "program": "VASP 6.6.1", "values": {"formation energy": -0.522}, "minus_measured": {"formation energy": -0.032}}, {"method": "revPBE+D3", "program": "our DFT code", "values": {"formation energy": -0.448}, "minus_measured": {"formation energy": 0.042}, "vCPU_hours": 0.37, "longest_run": "Our DFT code, revPBE+D3 relaxation (8 atoms, 280 k-points, 6 steps): 48 s on 4 vCPUs (Intel Xeon)"}, {"method": "rVV10", "program": "VASP 6.6.1", "values": {"formation energy": -0.505}, "minus_measured": {"formation energy": -0.015}}, {"method": "vdW-DF-cx", "program": "VASP 6.6.1", "values": {"formation energy": -0.499}, "minus_measured": {"formation energy": -0.009}}, {"method": "vdW-DF2", "program": "VASP 6.6.1", "values": {"formation energy": -0.597}, "minus_measured": {"formation energy": -0.107}}, {"method": "vdW-DF3-opt2", "program": "VASP 6.6.1", "values": {"formation energy": -0.523}, "minus_measured": {"formation energy": -0.033}}, {"method": "BEEF-vdW, with its ensemble's spread", "program": "VASP 6.6.1", "relaxed_again_from": "r²SCAN", "uncertainty_of_the_calculation": {"formation energy": 0.1}, "values": {"formation energy": -0.501}, "minus_measured": {"formation energy": -0.011}}], "meta-GGAs": [{"method": "LAK", "program": "VASP 6.6.1", "values": {"formation energy": -0.342}, "minus_measured": {"formation energy": 0.148}, "notes_on_the_results": {"notes": ["Its formation energy is from hcp Lu (space group P6_3/mmc, ferromagnetic in LAK, unlike the real metal) and ferromagnetic fcc Ni (space group Fm-3m)."]}}, {"method": "MS2", "program": "VASP 6.6.1", "values": {"formation energy": -0.402}, "minus_measured": {"formation energy": 0.088}}, {"method": "OFR2", "program": "VASP 6.6.1", "notes": ["In our tests this functional took one or more elements, which it isn't run on, to energies that seem too low by over 0.1 eV per atom. A compound could do the same."], "values": {"formation energy": -0.481}, "minus_measured": {"formation energy": 0.009}}, {"method": "r²SCAN", "program": "our DFT code", "values": {"formation energy": -0.453, "cohesive energy": 4.94}, "minus_measured": {"formation energy": 0.037, "cohesive energy": 0.01}, "vCPU_hours": 0.55, "longest_run": "Our DFT code, r²SCAN single point (8 atoms, 224 k-points, spin-polarised, light settings): 41 s on 4 vCPUs (AMD EPYC)", "notes_on_the_results": {"notes": ["Its formation energy is from hcp Lu (space group P6_3/mmc, ferromagnetic in r²SCAN, unlike the real metal; the moments lower it by about 25 meV per atom) and ferromagnetic fcc Ni (space group Fm-3m)."]}}, {"method": "r²SCAN", "program": "VASP 6.6.1", "values": {"formation energy": -0.441, "cohesive energy": 4.91}, "minus_measured": {"formation energy": 0.049, "cohesive energy": -0.02}, "notes_on_the_results": {"notes": ["Its formation energy is from hcp Lu (space group P6_3/mmc, ferromagnetic in r²SCAN, unlike the real metal; the moments lower it by about 25 meV per atom) and ferromagnetic fcc Ni (space group Fm-3m)."]}}, {"method": "r²SCAN", "program": "ABINIT 10.8.3", "values": {"formation energy": -0.45}, "minus_measured": {"formation energy": 0.04}}, {"method": "r²SCAN+D3", "program": "our DFT code", "values": {"formation energy": -0.45}, "minus_measured": {"formation energy": 0.04}, "vCPU_hours": 0.54, "longest_run": "Our DFT code, r²SCAN+D3 single point (8 atoms, 224 k-points, spin-polarised, light settings): 37 s on 4 vCPUs (AMD EPYC)", "notes_on_the_results": {"notes": ["Its formation energy is from hcp Lu (space group P6_3/mmc, ferromagnetic in r²SCAN+D3, unlike the real metal; the moments lower it by about 25 meV per atom) and ferromagnetic fcc Ni (space group Fm-3m)."]}}, {"method": "r²SCAN+D4", "program": "our DFT code", "values": {"formation energy": -0.438}, "minus_measured": {"formation energy": 0.052}, "vCPU_hours": 0.52, "longest_run": "Our DFT code, r²SCAN+D4 single point (8 atoms, 224 k-points, spin-polarised, light settings): 35 s on 4 vCPUs (AMD EPYC)", "notes_on_the_results": {"notes": ["Its formation energy is from hcp Lu (space group P6_3/mmc, ferromagnetic in r²SCAN+D4, unlike the real metal; the moments lower it by about 25 meV per atom) and ferromagnetic fcc Ni (space group Fm-3m)."]}}, {"method": "r²SCAN+rVV10", "program": "our DFT code", "values": {"formation energy": -0.45, "cohesive energy": 5.2}, "minus_measured": {"formation energy": 0.04, "cohesive energy": 0.27}, "vCPU_hours": 0.45, "longest_run": "Our DFT code, r²SCAN+rVV10 single point (8 atoms, 224 k-points, spin-polarised, light settings): 34 s on 4 vCPUs (AMD EPYC)", "notes_on_the_results": {"notes": ["Its formation energy is from hcp Lu (space group P6_3/mmc, ferromagnetic in r²SCAN+rVV10, unlike the real metal; the moments lower it by about 25 meV per atom) and ferromagnetic fcc Ni (space group Fm-3m)."]}}], "hybrid functionals": [{"method": "B3LYP", "program": "our DFT code", "values": {"formation energy": -0.604}, "minus_measured": {"formation energy": -0.114}, "vCPU_hours": 5.0, "longest_run": "Our DFT code, B3LYP single point (8 atoms, 72 k-points, spin-polarised): 5.2 min on 16 vCPUs (AMD EPYC)", "notes_on_the_results": {"notes": ["Its formation energy is from hcp Lu (space group P6_3/mmc, ferromagnetic in the lowest state that our search found in B3LYP, unlike the real metal) and ferromagnetic fcc Ni (space group Fm-3m)."]}}, {"method": "HSE06", "program": "our DFT code", "values": {"formation energy": -0.442}, "minus_measured": {"formation energy": 0.048}, "vCPU_hours": 5.3, "longest_run": "Our DFT code, HSE06 relaxation (8 atoms, 72 k-points, 15 steps): 10 min on 16 vCPUs (AMD EPYC)", "notes_on_the_results": {"notes": ["Its formation energy is from hcp Lu (space group P6_3/mmc, ferromagnetic in the lowest state that our search found in HSE06, unlike the real metal; the moments lower it by about 45 meV per atom) and fcc Ni (space group Fm-3m, antiferromagnetic in the lowest state that our search found in HSE06, unlike the real metal)."]}}, {"method": "HSE06+D3", "program": "our DFT code", "values": {"formation energy": -0.471}, "minus_measured": {"formation energy": 0.019}, "vCPU_hours": 6.5, "longest_run": "Our DFT code, HSE06+D3 relaxation (8 atoms, 72 k-points, 11 steps): 9.5 min on 16 vCPUs (AMD EPYC)", "notes_on_the_results": {"notes": ["Its formation energy is from hcp Lu (space group P6_3/mmc, ferromagnetic in the lowest state that our search found in HSE06+D3, unlike the real metal; the moments lower it by about 45 meV per atom) and ferromagnetic fcc Ni (space group Fm-3m)."]}}, {"method": "HSEsol", "program": "our DFT code", "values": {"formation energy": -0.474}, "minus_measured": {"formation energy": 0.016}, "vCPU_hours": 9.1, "longest_run": "Our DFT code, HSEsol relaxation (8 atoms, 72 k-points, 12 steps): 12 min on 16 vCPUs (AMD EPYC)", "notes_on_the_results": {"notes": ["Its formation energy is from hcp Lu (space group P6_3/mmc, ferromagnetic in the lowest state that our search found in HSEsol, unlike the real metal) and ferromagnetic fcc Ni (space group Fm-3m)."]}}, {"method": "PBE0", "program": "our DFT code", "values": {"formation energy": -0.439}, "minus_measured": {"formation energy": 0.051}, "vCPU_hours": 5.6, "longest_run": "Our DFT code, PBE0 single point (8 atoms, 72 k-points, spin-polarised): 7.5 min on 16 vCPUs (AMD EPYC)", "notes_on_the_results": {"notes": ["Its formation energy is from hcp Lu (space group P6_3/mmc, ferromagnetic in the lowest state that our search found in PBE0, unlike the real metal) and fcc Ni (space group Fm-3m, antiferromagnetic in the lowest state that our search found in PBE0, unlike the real metal)."]}}, {"method": "r²SCAN0", "program": "our DFT code", "values": {"formation energy": -0.323}, "minus_measured": {"formation energy": 0.167}, "vCPU_hours": 4.0, "longest_run": "Our DFT code, r²SCAN0 relaxation (8 atoms, 72 k-points, 5 steps): 4.5 min on 16 vCPUs (AMD EPYC)", "notes_on_the_results": {"notes": ["Its formation energy is from hcp Lu (space group P6_3/mmc, ferromagnetic in the lowest state that our search found in r²SCAN0, unlike the real metal) and fcc Ni (space group Fm-3m, antiferromagnetic in the lowest state that our search found in r²SCAN0, unlike the real metal)."]}}, {"method": "r²SCANh", "program": "our DFT code", "values": {"formation energy": -0.438}, "minus_measured": {"formation energy": 0.052}, "vCPU_hours": 4.0, "longest_run": "Our DFT code, r²SCANh relaxation (8 atoms, 72 k-points, 4 steps): 5.7 min on 16 vCPUs (AMD EPYC)", "notes_on_the_results": {"notes": ["Its formation energy is from hcp Lu (space group P6_3/mmc, ferromagnetic in the lowest state that our search found in r²SCANh, unlike the real metal) and ferromagnetic fcc Ni (space group Fm-3m)."]}}], "the RPA": [{"method": "RPA", "program": "VASP 6.6.1", "structure_from": "r²SCAN", "uncertainty_of_the_calculation": {"formation energy": 0.21, "cohesive energy": 0.39}, "notes": ["The RPA's orbitals, r²SCAN's and not PBEsol's, were chosen here partly because they matched measured energies and volumes slightly better, in tests that may have included this crystal."], "values": {"formation energy": -0.44, "cohesive energy": 4.6}, "minus_measured": {"formation energy": 0.05, "cohesive energy": -0.33}}]}, "without_a_value": [{"methods": ["SCAN in VASP"], "why": "Our set-up doesn't run it."}, {"methods": ["PBE+U in our DFT code"], "why": "Our set-up doesn't run it: PBE+U's Hubbard U and elements' energies were fitted to oxides, and don't hold in an alloy."}, {"methods": ["revTPSS in VASP"], "why": "Our set-up doesn't run it."}, {"methods": ["r²SCAN-L in VASP"], "why": "Our set-up doesn't run it."}, {"methods": ["AFQMC on cohesion, on r²SCAN in our DFT code"], "why": "Our set-up doesn't run it: This set-up of AFQMC has no energy for a free atom of Lu or Ni."}, {"methods": ["diffusion Monte Carlo on cohesion, on r²SCAN in our DFT code"], "why": "Our set-up doesn't run it: This tool has no energy for a free atom of Lu."}]}